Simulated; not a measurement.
{"formula": "LaBr3", "space_group": "P6_3/m", "property": "formation and cohesive energy", "units": {"formation energy": "eV per atom", "cohesive energy": "eV per atom"}, "notes": ["A measured enthalpy of formation is usually for about 298 K, and from the elements in their standard states. It includes zero-point motion and the heat that the compound and its elements take up from 0 K, which a calculated formation energy leaves out.", "The measured volume is a single paper's, mostly at room temperature, and other papers' can differ from it by 1 or 2%.", "The starting structure is a measured one from the Crystallography Open Database, with 8 atoms in the primitive cell.", "A method without structure_from relaxed the crystal itself. Its time sums all of its runs on this crystal, with any search of magnetic orders. A method with structure_from starts from that ground state, whose runs its time leaves out, and so does one with relaxed_again_from, which then relaxes the crystal by its own method. Runs on elements and free atoms, which many crystals share, are mostly left out too. Machines differ, so like runs' times can differ severalfold. K-points are counted before symmetry."], "measured": [{"quantity": "enthalpy of formation", "value": -2.351, "conditions": "at 298 K, by solution calorimetry, taken here to be of the form with space group P6_3/m", "source": "Hurtgen et al., Journal of the Chemical Society, Dalton Transactions, 1980", "remark": "Measured enthalpies take bromine as liquid, and the calculation as solid."}, {"quantity": "cohesive energy", "value": 4.34, "conditions": "as an enthalpy, which we made from the first enthalpy of formation above and the elements' measured enthalpies of atomisation at 298 K", "source": "for the elements, Li, A Compendium of Geochemistry, 2000, Table I-2, mostly from the NBS tables of 1982; Cox et al., CODATA Key Values for Thermodynamics, 1989", "remark": "Vibrations, and the free atoms' spin–orbit coupling, usually put such a value below the cohesive energy that is calculated without them, most of all with light or with heavy elements."}], "calculated": {"learned potentials": [{"method": "MACE-MPA-0 (a learned potential that was trained on PBE), at its own relaxed structure and not DFT's", "program": "UPET 0.3.1; MACE 0.3.16; ASE 3.30", "values": {"formation energy": -2.026}, "minus_measured": {"formation energy": 0.325}, "vCPU_hours": 0.25, "longest_run": "The learned potentials MACE-MPA-0, PET-MAD, PET-OMat and PET-OMATPES, relaxation in each (10 atoms): 45 s on 4 vCPUs (AMD EPYC)", "time_is_shared_with": ["PET-MAD", "PET-OMATPES", "PET-OMat"]}, {"method": "PET-MAD (a learned potential that was trained on r²SCAN), at its own relaxed structure and not DFT's", "program": "UPET 0.3.1; MACE 0.3.16; ASE 3.30", "values": {"formation energy": -2.3}, "minus_measured": {"formation energy": 0.051}, "vCPU_hours": 0.25, "longest_run": "The learned potentials MACE-MPA-0, PET-MAD, PET-OMat and PET-OMATPES, relaxation in each (10 atoms): 45 s on 4 vCPUs (AMD EPYC)", "time_is_shared_with": ["PET-OMATPES", "PET-OMat", "MACE-MPA-0"]}, {"method": "PET-OMat (a learned potential that was trained on PBE), at its own relaxed structure and not DFT's", "program": "UPET 0.3.1; MACE 0.3.16; ASE 3.30", "values": {"formation energy": -2.027}, "minus_measured": {"formation energy": 0.324}, "vCPU_hours": 0.25, "longest_run": "The learned potentials MACE-MPA-0, PET-MAD, PET-OMat and PET-OMATPES, relaxation in each (10 atoms): 45 s on 4 vCPUs (AMD EPYC)", "time_is_shared_with": ["PET-MAD", "PET-OMATPES", "MACE-MPA-0"]}, {"method": "PET-OMATPES (a learned potential that was trained on r²SCAN), at its own relaxed structure and not DFT's", "program": "UPET 0.3.1; MACE 0.3.16; ASE 3.30", "values": {"formation energy": -2.315}, "minus_measured": {"formation energy": 0.036}, "vCPU_hours": 0.25, "longest_run": "The learned potentials MACE-MPA-0, PET-MAD, PET-OMat and PET-OMATPES, relaxation in each (10 atoms): 45 s on 4 vCPUs (AMD EPYC)", "time_is_shared_with": ["PET-MAD", "PET-OMat", "MACE-MPA-0"]}], "the local density approximation": [{"method": "LDA", "program": "our DFT code", "notes": ["Its PAW files were made for PBE, and in tests two programs' LDA formation energies typically differed by 0.01 eV per atom, and by 0.02 in oxides."], "values": {"formation energy": -2.05}, "minus_measured": {"formation energy": 0.301}, "volume_above_measured_percent": -6.3, "vCPU_hours": 0.05, "longest_run": "Our DFT code, LDA relaxation (8 atoms, 45 k-points, 5 steps): 21 s on 4 vCPUs (Intel Xeon)"}], "GGAs": [{"method": "AM05", "program": "VASP 6.6.1", "values": {"formation energy": -1.993}, "minus_measured": {"formation energy": 0.358}, "volume_above_measured_percent": -0.1}, {"method": "BLYP", "program": "our DFT code", "values": {"formation energy": -2.062}, "minus_measured": {"formation energy": 0.289}, "volume_above_measured_percent": 13.6, "vCPU_hours": 0.06, "longest_run": "Our DFT code, BLYP single point (8 atoms, 45 k-points, spin-polarised): 18 s on 4 vCPUs (Intel Xeon)"}, {"method": "PBE", "program": "VASP 6.6.1", "values": {"formation energy": -2.021}, "minus_measured": {"formation energy": 0.33}, "volume_above_measured_percent": 4.1}, {"method": "PBE", "program": "our DFT code", "values": {"formation energy": -2.021}, "minus_measured": {"formation energy": 0.33}, "volume_above_measured_percent": 4.2, "vCPU_hours": 0.051, "longest_run": "Our DFT code, PBE single point (8 atoms, 45 k-points, spin-polarised): 19 s on 4 vCPUs (Intel Xeon)"}, {"method": "PBEsol", "program": "our DFT code", "values": {"formation energy": -2.035}, "minus_measured": {"formation energy": 0.316}, "volume_above_measured_percent": -2.3, "vCPU_hours": 0.061, "longest_run": "Our DFT code, PBEsol single point with band energies (8 atoms, 45 k-points, bands at 57 k-points): 33 s on 4 vCPUs (Intel Xeon)"}, {"method": "PBEsol", "program": "VASP 6.6.1", "values": {"formation energy": -2.035}, "minus_measured": {"formation energy": 0.316}, "volume_above_measured_percent": -2.4}, {"method": "revPBE", "program": "our DFT code", "values": {"formation energy": -1.97}, "minus_measured": {"formation energy": 0.381}, "volume_above_measured_percent": 11.2, "vCPU_hours": 0.057, "longest_run": "Our DFT code, revPBE single point (8 atoms, 45 k-points, spin-polarised): 18 s on 4 vCPUs (Intel Xeon)"}, {"method": "RPBE", "program": "our DFT code", "caution": "Some of these results are doubtful; see the notes after them.", "values": {"formation energy": -1.996}, "minus_measured": {"formation energy": 0.355}, "volume_above_measured_percent": 105.0, "vCPU_hours": 0.11, "longest_run": "Our DFT code, RPBE single point with band energies (8 atoms, 24 k-points, bands at 38 k-points): 32 s on 4 vCPUs (Intel Xeon)", "notes_on_the_results": {"notes": ["Its relaxation moved far from the starting structure, so its bonding may differ from the real crystal's."]}}], "GGAs with dispersion forces": [{"method": "BEEF-vdW", "program": "VASP 6.6.1", "values": {"formation energy": -2.049}, "minus_measured": {"formation energy": 0.302}, "volume_above_measured_percent": 5.6}, {"method": "optB86b-vdW", "program": "VASP 6.6.1", "values": {"formation energy": -2.072}, "minus_measured": {"formation energy": 0.279}, "volume_above_measured_percent": -1.1}, {"method": "optB88-vdW", "program": "VASP 6.6.1", "values": {"formation energy": -2.104}, "minus_measured": {"formation energy": 0.247}, "volume_above_measured_percent": 0.5}, {"method": "PBE+D3", "program": "our DFT code", "values": {"formation energy": -2.048}, "minus_measured": {"formation energy": 0.303}, "volume_above_measured_percent": -1.2, "vCPU_hours": 0.057, "longest_run": "Our DFT code, PBE+D3 single point (8 atoms, 45 k-points, spin-polarised): 20 s on 4 vCPUs (Intel Xeon)"}, {"method": "rev-vdW-DF2", "program": "VASP 6.6.1", "values": {"formation energy": -2.07}, "minus_measured": {"formation energy": 0.281}, "volume_above_measured_percent": -0.8}, {"method": "revPBE+D3", "program": "our DFT code", "values": {"formation energy": -2.056}, "minus_measured": {"formation energy": 0.295}, "volume_above_measured_percent": -1.9, "vCPU_hours": 0.039, "longest_run": "Our DFT code, revPBE+D3 single point with band energies (8 atoms, 45 k-points, bands at 56 k-points): 8 s on 4 vCPUs (Intel Xeon)"}, {"method": "rVV10", "program": "VASP 6.6.1", "values": {"formation energy": -2.044}, "minus_measured": {"formation energy": 0.307}, "volume_above_measured_percent": 2.4}, {"method": "vdW-DF-cx", "program": "VASP 6.6.1", "values": {"formation energy": -2.064}, "minus_measured": {"formation energy": 0.287}, "volume_above_measured_percent": -2.4}, {"method": "vdW-DF2", "program": "VASP 6.6.1", "values": {"formation energy": -2.119}, "minus_measured": {"formation energy": 0.232}, "volume_above_measured_percent": 9.9}, {"method": "vdW-DF3-opt2", "program": "VASP 6.6.1", "values": {"formation energy": -2.069}, "minus_measured": {"formation energy": 0.282}, "volume_above_measured_percent": -1.6}, {"method": "BEEF-vdW, with its ensemble's spread", "program": "VASP 6.6.1", "relaxed_again_from": "r²SCAN+rVV10", "uncertainty_of_the_calculation": {"formation energy": 0.14}, "values": {"formation energy": -2.049}, "minus_measured": {"formation energy": 0.302}}], "meta-GGAs": [{"method": "LAK", "program": "VASP 6.6.1", "values": {"formation energy": -2.267}, "minus_measured": {"formation energy": 0.084}, "volume_above_measured_percent": 5.8, "notes_on_the_results": {"notes": ["Its formation energy is from double hcp La (space group P6_3/mmc, antiferromagnetic in LAK, unlike the real metal) and solid Br₂ (space group Cmce)."]}}, {"method": "MS2", "program": "VASP 6.6.1", "values": {"formation energy": -2.119}, "minus_measured": {"formation energy": 0.232}, "volume_above_measured_percent": 1.4}, {"method": "revTPSS", "program": "VASP 6.6.1", "notes": ["In our tests this functional took one or more elements, which it isn't run on, to energies that seem too low by over 0.1 eV per atom. A compound could do the same."], "values": {"formation energy": -2.121}, "minus_measured": {"formation energy": 0.23}, "volume_above_measured_percent": 1.8}, {"method": "r²SCAN", "program": "our DFT code", "values": {"formation energy": -2.303, "cohesive energy": 4.28}, "minus_measured": {"formation energy": 0.048, "cohesive energy": -0.06}, "volume_above_measured_percent": 2.8, "vCPU_hours": 0.058, "longest_run": "Our DFT code, r²SCAN single point with band energies (8 atoms, 45 k-points, bands at 57 k-points): 14 s on 4 vCPUs (Intel Xeon)"}, {"method": "r²SCAN", "program": "VASP 6.6.1", "values": {"formation energy": -2.307, "cohesive energy": 4.28}, "minus_measured": {"formation energy": 0.044, "cohesive energy": -0.06}, "volume_above_measured_percent": 2.6}, {"method": "r²SCAN", "program": "ABINIT 10.8.3", "values": {"formation energy": -2.299}, "minus_measured": {"formation energy": 0.052}, "volume_above_measured_percent": 2.9}, {"method": "r²SCAN+D3", "program": "our DFT code", "values": {"formation energy": -2.308}, "minus_measured": {"formation energy": 0.043}, "volume_above_measured_percent": 0.3, "vCPU_hours": 0.044, "longest_run": "Our DFT code, r²SCAN+D3 single point with band energies (8 atoms, 45 k-points, bands at 57 k-points): 10 s on 4 vCPUs (Intel Xeon)"}, {"method": "r²SCAN+D4", "program": "our DFT code", "values": {"formation energy": -2.309}, "minus_measured": {"formation energy": 0.042}, "volume_above_measured_percent": 1.1, "vCPU_hours": 0.069, "longest_run": "Our DFT code, r²SCAN+D4 relaxation (8 atoms, 45 k-points, 5 steps): 27 s on 4 vCPUs (Intel Xeon)"}, {"method": "r²SCAN+rVV10", "program": "our DFT code", "values": {"formation energy": -2.301, "cohesive energy": 4.47}, "minus_measured": {"formation energy": 0.05, "cohesive energy": 0.13}, "volume_above_measured_percent": -0.1, "vCPU_hours": 0.07, "longest_run": "Our DFT code, r²SCAN+rVV10 relaxation (8 atoms, 45 k-points, 5 steps): 17 s on 4 vCPUs (Intel Xeon)"}, {"method": "SCAN", "program": "VASP 6.6.1", "values": {"formation energy": -2.279}, "minus_measured": {"formation energy": 0.072}, "volume_above_measured_percent": 1.9}], "hybrid functionals": [{"method": "B3LYP", "program": "our DFT code", "values": {"formation energy": -2.273}, "minus_measured": {"formation energy": 0.078}, "volume_above_measured_percent": 9.3, "vCPU_hours": 0.37, "longest_run": "Our DFT code, r²SCAN single point with band energies (8 atoms, 45 k-points, bands at 57 k-points): 38 s on 4 vCPUs (Intel Xeon)"}, {"method": "HSE06", "program": "our DFT code", "values": {"formation energy": -2.241}, "minus_measured": {"formation energy": 0.11}, "volume_above_measured_percent": 2.4, "vCPU_hours": 0.21, "longest_run": "Our DFT code, r²SCAN single point with band energies (8 atoms, 45 k-points, bands at 57 k-points): 22 s on 4 vCPUs (Intel Xeon)"}, {"method": "HSE06", "program": "VASP 6.6.1", "values": {"formation energy": -2.247}, "minus_measured": {"formation energy": 0.104}, "volume_above_measured_percent": 2.4}, {"method": "HSE06+D3", "program": "our DFT code", "values": {"formation energy": -2.264}, "minus_measured": {"formation energy": 0.087}, "volume_above_measured_percent": -3.9, "vCPU_hours": 0.2, "longest_run": "Our DFT code, r²SCAN+rVV10 relaxation (8 atoms, 45 k-points, 5 steps): 17 s on 4 vCPUs (Intel Xeon)"}, {"method": "HSEsol", "program": "our DFT code", "values": {"formation energy": -2.27}, "minus_measured": {"formation energy": 0.081}, "volume_above_measured_percent": -1.6, "vCPU_hours": 0.63, "longest_run": "Our DFT code, HSEsol relaxation (8 atoms, 16 k-points, 5 steps): 79 s on 16 vCPUs (AMD EPYC)"}, {"method": "PBE0", "program": "our DFT code", "values": {"formation energy": -2.268}, "minus_measured": {"formation energy": 0.083}, "volume_above_measured_percent": 2.4, "vCPU_hours": 0.24, "longest_run": "Our DFT code, PBE0 single point with band energies (8 atoms, 36 k-points, bands at 2 k-points): 29 s on 16 vCPUs (AMD EPYC)"}, {"method": "r²SCAN0", "program": "our DFT code", "values": {"formation energy": -2.447}, "minus_measured": {"formation energy": -0.096}, "volume_above_measured_percent": 2.2, "vCPU_hours": 0.16, "longest_run": "Our DFT code, r²SCAN single point with band energies (8 atoms, 45 k-points, bands at 57 k-points): 20 s on 4 vCPUs (AMD EPYC 7R43)"}, {"method": "r²SCANh", "program": "our DFT code", "values": {"formation energy": -2.366}, "minus_measured": {"formation energy": -0.015}, "volume_above_measured_percent": 2.6, "vCPU_hours": 0.19, "longest_run": "Our DFT code, r²SCANh relaxation (8 atoms, 16 k-points, 3 steps): 16 s on 16 vCPUs (AMD EPYC)"}], "the RPA": [{"method": "RPA", "program": "VASP 6.6.1", "structure_from": "r²SCAN+rVV10", "uncertainty_of_the_calculation": {"formation energy": 0.03}, "notes": ["The RPA's orbitals, r²SCAN's and not PBEsol's, were chosen here partly because they matched measured energies and volumes slightly better, in tests that may have included this crystal."], "values": {"formation energy": -2.25}, "minus_measured": {"formation energy": 0.1}}], "quantum Monte Carlo and coupled clusters": [{"method": "diffusion Monte Carlo", "program": "QMCPACK 4.4.0; Quantum ESPRESSO 7.5", "structure_from": "r²SCAN+rVV10", "uncertainty_of_the_calculation": {"cohesive energy": 0.09}, "notes": ["Spin–orbit coupling, which is left out, lowers the free atoms by about 0.13 eV per atom, by measured or calculated levels, so the cohesive energy of LaBr₃ is too high by up to about that much, here and in a functional alike."], "values": {"cohesive energy": 4.51}, "minus_measured": {"cohesive energy": 0.17}, "notes_on_the_results": {"notes": ["In our tests, repeated runs of single compounds of Sc, Y and La differed by up to about 0.2 eV per atom, so the cohesive energy of LaBr₃ may be less sure than its error suggests."]}}]}, "without_a_value": [{"methods": ["r²SCAN-L in VASP"], "why": "Our set-up doesn't run it."}, {"methods": ["OFR2 in VASP"], "why": "Our set-up doesn't run it."}, {"methods": ["AFQMC on cohesion"], "why": "Our set-up doesn't run it: AFQMC isn't set up for La, for want of an atomic dataset with which its Hartree–Fock and RPA parts are known to be sound."}]}